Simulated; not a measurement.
{"formula": "Na3AlF6", "space_group": "P2_1/c", "property": "cell", "units": {"volume": "Å³ per atom", "a": "Å", "b": "Å", "c": "Å", "β": "degrees"}, "notes": ["The measured volume is a single paper's, mostly at room temperature, and other papers' can differ from it by 1 or 2%.", "A calculated cell leaves out zero-point and thermal expansion, unless its method names them.", "The starting structure is a measured one from the Crystallography Open Database, with 20 atoms in the primitive cell.", "The measured cell has been carried to the calculated one's setting, which needn't be its paper's.", "A method without structure_from relaxed the crystal itself. Its time sums all of its runs on this crystal, with any search of magnetic orders. A method with structure_from starts from that ground state, whose runs its time leaves out, and so does one with relaxed_again_from, which then relaxes the crystal by its own method. Runs on elements and free atoms, which many crystals share, are mostly left out too. Machines differ, so like runs' times can differ severalfold. K-points are counted before symmetry."], "measured": [{"quantity": "volume", "value": 11.74, "conditions": "at an unlisted temperature", "source": "Ross et al., Journal of Solid State Chemistry, 2003; COD 9012281"}, {"quantity": "a", "value": 5.405, "conditions": "at an unlisted temperature", "source": "Ross et al., Journal of Solid State Chemistry, 2003; COD 9012281"}, {"quantity": "b", "value": 5.593, "conditions": "at an unlisted temperature", "source": "Ross et al., Journal of Solid State Chemistry, 2003; COD 9012281"}, {"quantity": "c", "value": 9.448, "conditions": "at an unlisted temperature", "source": "Ross et al., Journal of Solid State Chemistry, 2003; COD 9012281"}, {"quantity": "β", "value": 124.71, "conditions": "at an unlisted temperature", "source": "Ross et al., Journal of Solid State Chemistry, 2003; COD 9012281"}], "calculated": {"learned potentials": [{"method": "MACE-MPA-0 (a learned potential that was trained on PBE), at its own relaxed structure and not DFT's", "program": "UPET 0.3.1; MACE 0.3.16; ASE 3.30", "calculation": "a look by learned potentials", "values": {"volume": 12.28}, "minus_measured": {"volume": 0.54}, "vCPU_hours": 0.4, "longest_run": "The learned potentials MACE-MPA-0, PET-MAD, PET-OMat and PET-OMATPES, relaxation in each (44 atoms): 58 s on 4 vCPUs (AMD EPYC)", "time_is_shared_with": ["PET-MAD", "PET-OMATPES", "PET-OMat"]}, {"method": "PET-MAD (a learned potential that was trained on r²SCAN), at its own relaxed structure and not DFT's", "program": "UPET 0.3.1; MACE 0.3.16; ASE 3.30", "calculation": "a look by learned potentials", "values": {"volume": 11.53}, "minus_measured": {"volume": -0.21}, "vCPU_hours": 0.4, "longest_run": "The learned potentials MACE-MPA-0, PET-MAD, PET-OMat and PET-OMATPES, relaxation in each (44 atoms): 58 s on 4 vCPUs (AMD EPYC)", "time_is_shared_with": ["PET-OMATPES", "PET-OMat", "MACE-MPA-0"]}, {"method": "PET-OMat (a learned potential that was trained on PBE), at its own relaxed structure and not DFT's", "program": "UPET 0.3.1; MACE 0.3.16; ASE 3.30", "calculation": "a look by learned potentials", "values": {"volume": 12.25}, "minus_measured": {"volume": 0.51}, "vCPU_hours": 0.4, "longest_run": "The learned potentials MACE-MPA-0, PET-MAD, PET-OMat and PET-OMATPES, relaxation in each (44 atoms): 58 s on 4 vCPUs (AMD EPYC)", "time_is_shared_with": ["PET-MAD", "PET-OMATPES", "MACE-MPA-0"]}, {"method": "PET-OMATPES (a learned potential that was trained on r²SCAN), at its own relaxed structure and not DFT's", "program": "UPET 0.3.1; MACE 0.3.16; ASE 3.30", "calculation": "a look by learned potentials", "values": {"volume": 11.39}, "minus_measured": {"volume": -0.35}, "vCPU_hours": 0.4, "longest_run": "The learned potentials MACE-MPA-0, PET-MAD, PET-OMat and PET-OMATPES, relaxation in each (44 atoms): 58 s on 4 vCPUs (AMD EPYC)", "time_is_shared_with": ["PET-MAD", "PET-OMat", "MACE-MPA-0"]}], "the local density approximation": [{"method": "LDA", "program": "our DFT code", "values": {"volume": 10.94, "a": 5.261, "b": 5.497, "c": 9.18, "β": 124.5}, "minus_measured": {"volume": -0.8, "a": -0.144, "b": -0.096, "c": -0.268, "β": -0.21}, "volume_above_measured_percent": -6.8, "vCPU_hours": 0.12, "longest_run": "Our DFT code, LDA single point (20 atoms, 48 k-points, spin-polarised): 33 s on 4 vCPUs (Intel Xeon)"}], "GGAs": [{"method": "AM05", "program": "VASP 6.6.1", "values": {"volume": 12.17, "a": 5.463, "b": 5.663, "c": 9.572, "β": 124.72}, "minus_measured": {"volume": 0.43, "a": 0.058, "b": 0.07, "c": 0.124, "β": 0.01}, "volume_above_measured_percent": 3.7}, {"method": "BLYP", "program": "our DFT code", "values": {"volume": 12.47, "a": 5.502, "b": 5.703, "c": 9.652, "β": 124.56}, "minus_measured": {"volume": 0.73, "a": 0.097, "b": 0.11, "c": 0.204, "β": -0.15}, "volume_above_measured_percent": 6.2, "vCPU_hours": 0.086, "longest_run": "Our DFT code, BLYP relaxation (20 atoms, 36 k-points, 8 steps): 30 s on 4 vCPUs (AMD EPYC)"}, {"method": "PBE", "program": "VASP 6.6.1", "values": {"volume": 12.34, "a": 5.487, "b": 5.689, "c": 9.612, "β": 124.68}, "minus_measured": {"volume": 0.6, "a": 0.082, "b": 0.096, "c": 0.164, "β": -0.03}, "volume_above_measured_percent": 5.1}, {"method": "PBE", "program": "our DFT code", "values": {"volume": 12.31, "a": 5.481, "b": 5.687, "c": 9.604, "β": 124.64}, "minus_measured": {"volume": 0.57, "a": 0.076, "b": 0.094, "c": 0.156, "β": -0.07}, "volume_above_measured_percent": 4.9, "vCPU_hours": 0.069, "longest_run": "Our DFT code, PBE relaxation (20 atoms, 36 k-points, 6 steps): 20 s on 4 vCPUs (AMD EPYC)"}, {"method": "PBEsol", "program": "our DFT code", "values": {"volume": 11.79, "a": 5.401, "b": 5.615, "c": 9.455, "β": 124.68}, "minus_measured": {"volume": 0.05, "a": -0.004, "b": 0.022, "c": 0.007, "β": -0.03}, "volume_above_measured_percent": 0.4, "vCPU_hours": 0.054, "longest_run": "Our DFT code, PBEsol relaxation (20 atoms, 36 k-points, 4 steps): 11 s on 4 vCPUs (AMD EPYC)"}, {"method": "PBEsol", "program": "VASP 6.6.1", "values": {"volume": 11.86, "a": 5.414, "b": 5.626, "c": 9.473, "β": 124.69}, "minus_measured": {"volume": 0.12, "a": 0.009, "b": 0.033, "c": 0.025, "β": -0.02}, "volume_above_measured_percent": 1.1}, {"method": "revPBE", "program": "our DFT code", "values": {"volume": 13.03, "a": 5.586, "b": 5.781, "c": 9.808, "β": 124.64}, "minus_measured": {"volume": 1.29, "a": 0.181, "b": 0.188, "c": 0.36, "β": -0.07}, "volume_above_measured_percent": 11.0, "vCPU_hours": 0.13, "longest_run": "Our DFT code, revPBE single point (20 atoms, 150 k-points): 23 s on 4 vCPUs (Intel Xeon)"}, {"method": "RPBE", "program": "our DFT code", "values": {"volume": 13.14, "a": 5.6, "b": 5.797, "c": 9.841, "β": 124.64}, "minus_measured": {"volume": 1.4, "a": 0.195, "b": 0.204, "c": 0.393, "β": -0.07}, "volume_above_measured_percent": 11.9, "vCPU_hours": 0.13, "longest_run": "Our DFT code, RPBE relaxation (20 atoms, 36 k-points, 8 steps): 29 s on 4 vCPUs (AMD EPYC)"}], "GGAs with dispersion forces": [{"method": "BEEF-vdW", "program": "VASP 6.6.1", "values": {"volume": 12.46, "a": 5.5, "b": 5.708, "c": 9.642, "β": 124.6}, "minus_measured": {"volume": 0.72, "a": 0.095, "b": 0.115, "c": 0.194, "β": -0.11}, "volume_above_measured_percent": 6.1}, {"method": "optB86b-vdW", "program": "VASP 6.6.1", "values": {"volume": 11.85, "a": 5.407, "b": 5.632, "c": 9.454, "β": 124.6}, "minus_measured": {"volume": 0.11, "a": 0.002, "b": 0.039, "c": 0.006, "β": -0.11}, "volume_above_measured_percent": 0.9}, {"method": "optB88-vdW", "program": "VASP 6.6.1", "values": {"volume": 11.79, "a": 5.397, "b": 5.624, "c": 9.434, "β": 124.56}, "minus_measured": {"volume": 0.05, "a": -0.008, "b": 0.031, "c": -0.014, "β": -0.15}, "volume_above_measured_percent": 0.4}, {"method": "PBE+D3", "program": "our DFT code", "values": {"volume": 11.87, "a": 5.41, "b": 5.631, "c": 9.469, "β": 124.59}, "minus_measured": {"volume": 0.13, "a": 0.005, "b": 0.038, "c": 0.021, "β": -0.12}, "volume_above_measured_percent": 1.1, "vCPU_hours": 0.096, "longest_run": "Our DFT code, PBE+D3 single point with band energies (20 atoms, 36 k-points, bands at 27 k-points): 17 s on 4 vCPUs (Intel Xeon)"}, {"method": "rev-vdW-DF2", "program": "VASP 6.6.1", "values": {"volume": 11.89, "a": 5.415, "b": 5.635, "c": 9.469, "β": 124.6}, "minus_measured": {"volume": 0.15, "a": 0.01, "b": 0.042, "c": 0.021, "β": -0.11}, "volume_above_measured_percent": 1.3}, {"method": "revPBE+D3", "program": "our DFT code", "values": {"volume": 12.13, "a": 5.454, "b": 5.668, "c": 9.544, "β": 124.66}, "minus_measured": {"volume": 0.39, "a": 0.049, "b": 0.075, "c": 0.096, "β": -0.05}, "volume_above_measured_percent": 3.4, "vCPU_hours": 0.12, "longest_run": "Our DFT code, revPBE+D3 relaxation (20 atoms, 36 k-points, 6 steps): 22 s on 4 vCPUs (AMD EPYC)"}, {"method": "rVV10", "program": "VASP 6.6.1", "values": {"volume": 11.85, "a": 5.406, "b": 5.632, "c": 9.45, "β": 124.54}, "minus_measured": {"volume": 0.11, "a": 0.001, "b": 0.039, "c": 0.002, "β": -0.17}, "volume_above_measured_percent": 1.0}, {"method": "vdW-DF-cx", "program": "VASP 6.6.1", "values": {"volume": 12.1, "a": 5.45, "b": 5.667, "c": 9.532, "β": 124.69}, "minus_measured": {"volume": 0.36, "a": 0.045, "b": 0.074, "c": 0.084, "β": -0.02}, "volume_above_measured_percent": 3.1}, {"method": "vdW-DF2", "program": "VASP 6.6.1", "values": {"volume": 12.17, "a": 5.452, "b": 5.668, "c": 9.555, "β": 124.47}, "minus_measured": {"volume": 0.43, "a": 0.047, "b": 0.075, "c": 0.107, "β": -0.24}, "volume_above_measured_percent": 3.7}, {"method": "vdW-DF3-opt2", "program": "VASP 6.6.1", "values": {"volume": 11.75, "a": 5.391, "b": 5.616, "c": 9.424, "β": 124.57}, "minus_measured": {"volume": 0.01, "a": -0.014, "b": 0.023, "c": -0.024, "β": -0.14}, "volume_above_measured_percent": 0.1}], "meta-GGAs": [{"method": "LAK", "program": "VASP 6.6.1", "values": {"volume": 11.26, "a": 5.313, "b": 5.547, "c": 9.264, "β": 124.43}, "minus_measured": {"volume": -0.48, "a": -0.092, "b": -0.046, "c": -0.184, "β": -0.28}, "volume_above_measured_percent": -4.1}, {"method": "MS2", "program": "VASP 6.6.1", "values": {"volume": 11.59, "a": 5.368, "b": 5.587, "c": 9.393, "β": 124.63}, "minus_measured": {"volume": -0.15, "a": -0.037, "b": -0.006, "c": -0.055, "β": -0.08}, "volume_above_measured_percent": -1.3}, {"method": "OFR2", "program": "VASP 6.6.1", "values": {"volume": 11.51, "a": 5.358, "b": 5.583, "c": 9.353, "β": 124.62}, "minus_measured": {"volume": -0.23, "a": -0.047, "b": -0.01, "c": -0.095, "β": -0.09}, "volume_above_measured_percent": -1.9}, {"method": "revTPSS", "program": "VASP 6.6.1", "values": {"volume": 12.05, "a": 5.444, "b": 5.651, "c": 9.531, "β": 124.73}, "minus_measured": {"volume": 0.31, "a": 0.039, "b": 0.058, "c": 0.083, "β": 0.02}, "volume_above_measured_percent": 2.6}, {"method": "r²SCAN", "program": "our DFT code", "values": {"volume": 11.53, "a": 5.354, "b": 5.585, "c": 9.361, "β": 124.57}, "minus_measured": {"volume": -0.21, "a": -0.051, "b": -0.008, "c": -0.087, "β": -0.14}, "volume_above_measured_percent": -1.8, "vCPU_hours": 0.18, "longest_run": "Our DFT code, r²SCAN single point (20 atoms, 36 k-points, spin-polarised): 21 s on 4 vCPUs (AMD EPYC)"}, {"method": "r²SCAN", "program": "VASP 6.6.1", "values": {"volume": 11.45, "a": 5.342, "b": 5.575, "c": 9.336, "β": 124.56}, "minus_measured": {"volume": -0.29, "a": -0.063, "b": -0.018, "c": -0.112, "β": -0.15}, "volume_above_measured_percent": -2.5}, {"method": "r²SCAN", "program": "ABINIT 10.8.3", "values": {"volume": 11.63, "a": 5.371, "b": 5.604, "c": 9.383, "β": 124.56}, "minus_measured": {"volume": -0.11, "a": -0.034, "b": 0.011, "c": -0.065, "β": -0.15}, "volume_above_measured_percent": -0.9}, {"method": "r²SCAN+D3", "program": "our DFT code", "values": {"volume": 11.33, "a": 5.32, "b": 5.561, "c": 9.292, "β": 124.51}, "minus_measured": {"volume": -0.41, "a": -0.085, "b": -0.032, "c": -0.156, "β": -0.2}, "volume_above_measured_percent": -3.5, "vCPU_hours": 0.15, "longest_run": "Our DFT code, r²SCAN+D3 single point (20 atoms, 36 k-points, spin-polarised): 20 s on 4 vCPUs (AMD EPYC)"}, {"method": "r²SCAN+D4", "program": "our DFT code", "values": {"volume": 11.44, "a": 5.339, "b": 5.574, "c": 9.332, "β": 124.55}, "minus_measured": {"volume": -0.3, "a": -0.066, "b": -0.019, "c": -0.116, "β": -0.16}, "volume_above_measured_percent": -2.6, "vCPU_hours": 0.12, "longest_run": "Our DFT code, r²SCAN+D4 single point (20 atoms, 36 k-points, spin-polarised): 18 s on 4 vCPUs (AMD EPYC)"}, {"method": "r²SCAN+rVV10", "program": "our DFT code", "values": {"volume": 11.34, "a": 5.321, "b": 5.564, "c": 9.294, "β": 124.51}, "minus_measured": {"volume": -0.4, "a": -0.084, "b": -0.029, "c": -0.154, "β": -0.2}, "volume_above_measured_percent": -3.4, "vCPU_hours": 0.18, "longest_run": "Our DFT code, r²SCAN+rVV10 single point (20 atoms, 36 k-points, spin-polarised): 30 s on 4 vCPUs (AMD EPYC)"}, {"method": "r²SCAN-L", "program": "VASP 6.6.1", "values": {"volume": 11.52, "a": 5.358, "b": 5.58, "c": 9.357, "β": 124.59}, "minus_measured": {"volume": -0.22, "a": -0.047, "b": -0.013, "c": -0.091, "β": -0.12}, "volume_above_measured_percent": -1.9}, {"method": "SCAN", "program": "VASP 6.6.1", "values": {"volume": 11.29, "a": 5.321, "b": 5.549, "c": 9.281, "β": 124.51}, "minus_measured": {"volume": -0.45, "a": -0.084, "b": -0.044, "c": -0.167, "β": -0.2}, "volume_above_measured_percent": -3.8}], "hybrid functionals": [{"method": "B3LYP", "program": "our DFT code", "values": {"volume": 11.95, "a": 5.426, "b": 5.631, "c": 9.506, "β": 124.61}, "minus_measured": {"volume": 0.21, "a": 0.021, "b": 0.038, "c": 0.058, "β": -0.1}, "volume_above_measured_percent": 1.8, "vCPU_hours": 0.75, "longest_run": "Our DFT code, B3LYP relaxation (20 atoms, 18 k-points, 5 steps): 1.9 min on 16 vCPUs (AMD EPYC)"}, {"method": "HSE06", "program": "our DFT code", "values": {"volume": 11.83, "a": 5.407, "b": 5.617, "c": 9.471, "β": 124.65}, "minus_measured": {"volume": 0.09, "a": 0.002, "b": 0.024, "c": 0.023, "β": -0.06}, "volume_above_measured_percent": 0.8, "vCPU_hours": 0.79, "longest_run": "Our DFT code, HSE06 relaxation (20 atoms, 18 k-points, 6 steps): 1.7 min on 16 vCPUs (AMD EPYC)"}, {"method": "HSE06", "program": "VASP 6.6.1", "values": {"volume": 11.87, "a": 5.414, "b": 5.624, "c": 9.483, "β": 124.69}, "minus_measured": {"volume": 0.13, "a": 0.009, "b": 0.031, "c": 0.035, "β": -0.02}, "volume_above_measured_percent": 1.1}, {"method": "HSE06+D3", "program": "our DFT code", "values": {"volume": 11.33, "a": 5.323, "b": 5.556, "c": 9.303, "β": 124.54}, "minus_measured": {"volume": -0.41, "a": -0.082, "b": -0.037, "c": -0.145, "β": -0.17}, "volume_above_measured_percent": -3.5, "vCPU_hours": 0.89, "longest_run": "Our DFT code, HSE06+D3 relaxation (20 atoms, 18 k-points, 4 steps): 2.2 min on 16 vCPUs (Intel Xeon)"}, {"method": "HSEsol", "program": "our DFT code", "values": {"volume": 11.46, "a": 5.35, "b": 5.566, "c": 9.36, "β": 124.66}, "minus_measured": {"volume": -0.28, "a": -0.055, "b": -0.027, "c": -0.088, "β": -0.05}, "volume_above_measured_percent": -2.4, "vCPU_hours": 0.73, "longest_run": "Our DFT code, HSEsol relaxation (20 atoms, 18 k-points, 4 steps): 1.7 min on 16 vCPUs (AMD EPYC)"}, {"method": "PBE0", "program": "our DFT code", "values": {"volume": 11.82, "a": 5.406, "b": 5.616, "c": 9.468, "β": 124.65}, "minus_measured": {"volume": 0.08, "a": 0.001, "b": 0.023, "c": 0.02, "β": -0.06}, "volume_above_measured_percent": 0.7, "vCPU_hours": 1.5, "longest_run": "Our DFT code, PBE0 relaxation (20 atoms, 18 k-points, 6 steps): 4.3 min on 16 vCPUs (Intel Xeon)"}, {"method": "r²SCAN0", "program": "our DFT code", "values": {"volume": 11.3, "a": 5.32, "b": 5.549, "c": 9.301, "β": 124.57}, "minus_measured": {"volume": -0.44, "a": -0.085, "b": -0.044, "c": -0.147, "β": -0.14}, "volume_above_measured_percent": -3.7, "vCPU_hours": 0.55, "longest_run": "Our DFT code, r²SCAN0 relaxation (20 atoms, 18 k-points, 4 steps): 62 s on 16 vCPUs (AMD EPYC)"}, {"method": "r²SCANh", "program": "our DFT code", "values": {"volume": 11.44, "a": 5.34, "b": 5.571, "c": 9.336, "β": 124.57}, "minus_measured": {"volume": -0.3, "a": -0.065, "b": -0.022, "c": -0.112, "β": -0.14}, "volume_above_measured_percent": -2.6, "vCPU_hours": 0.64, "longest_run": "Our DFT code, r²SCANh relaxation (20 atoms, 18 k-points, 4 steps): 83 s on 16 vCPUs (Intel Xeon)"}]}}